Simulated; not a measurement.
{"formula": "BaNd2ZnO5", "space_group": "I4/mcm", "property": "magnetic order and moments", "units": {"spin moment of Nd": "μB"}, "notes": ["A real order can be non-collinear, or repeat over a longer distance than any of the few arrangements that are calculated.", "An ordered moment that is measured by neutrons includes the orbital part, and in an antiferromagnet is lowered by zero-point fluctuations of the spins, while a calculated one is the spin within a sphere.", "An atom's calculated moment is the spin within a sphere whose radius is about 0.4 of its shortest bond. That isn't what is measured: in an ionic crystal it leaves out part of the ion's spin, a tenth in one test. So no difference from a measured moment is worked out.", "A calculated order is given here only by its sort, so an antiferromagnetic one may have another pattern than the measured one.", "The measured volume is a single paper's, mostly at room temperature, and other papers' can differ from it by 1 or 2%.", "A ground state's magnetic order is among collinear orders.", "A ground state's spin moment of Nd is of the spin within an atomic sphere.", "A hybrid's magnetic order is among a few collinear orders from r²SCAN's search.", "The starting structure is a measured one from the Crystallography Open Database, with 18 atoms in the primitive cell.", "Our PAW files hold the 4f electrons of Nd in the core, as those of a trivalent ion, so its 4f moments and levels are left out unless a method treats that shell by name.", "A method without structure_from relaxed the crystal itself. Its time sums all of its runs on this crystal, with any search of magnetic orders. A method with structure_from starts from that ground state, whose runs its time leaves out, and so does one with relaxed_again_from, which then relaxes the crystal by its own method. Runs on elements and free atoms, which many crystals share, are mostly left out too. Machines differ, so like runs' times can differ severalfold. K-points are counted before symmetry."], "measured": [{"quantity": "magnetic order", "value": "antiferromagnetic", "conditions": "at 0.75 K, by neutron diffraction, on a powder", "source": "Ishii et al., arXiv:2103.11255, 2021", "remark": "The calculation holds the 4f electrons of Nd in the core, and so leaves out their moments."}, {"quantity": "ordered moment of Nd", "value": 1.9, "conditions": "give or take 0.1, at 0.75 K, by neutron diffraction, on a powder", "source": "Ishii et al., arXiv:2103.11255, 2021", "remark": "The calculation holds the 4f electrons of Nd in the core, and so leaves out their moments."}], "calculated": {"the local density approximation": [{"method": "LDA", "program": "dft", "values": {"magnetic order": "none", "spin moment of Nd": 0.0}, "volume_above_measured_percent": -5.1, "vCPU_hours": 0.067, "longest_run": "LDA relaxation (18 atoms, 36 k-points, 7 steps): 21 s on 4 vCPUs (AMD EPYC)"}], "GGAs": [{"method": "BLYP", "program": "dft", "values": {"magnetic order": "none", "spin moment of Nd": 0.0}, "volume_above_measured_percent": 6.4, "vCPU_hours": 0.072, "longest_run": "BLYP relaxation (18 atoms, 32 k-points, 7 steps): 23 s on 4 vCPUs (AMD EPYC)"}, {"method": "PBE", "program": "dft", "values": {"magnetic order": "none", "spin moment of Nd": 0.0}, "volume_above_measured_percent": 2.3, "vCPU_hours": 0.062, "longest_run": "PBE relaxation (18 atoms, 32 k-points, 8 steps): 20 s on 4 vCPUs (AMD EPYC)"}, {"method": "PBEsol", "program": "dft", "values": {"magnetic order": "none", "spin moment of Nd": 0.0}, "volume_above_measured_percent": -2.1, "vCPU_hours": 0.061, "longest_run": "PBEsol relaxation (18 atoms, 32 k-points, 7 steps): 19 s on 4 vCPUs (AMD EPYC)"}, {"method": "revPBE", "program": "dft", "values": {"magnetic order": "none", "spin moment of Nd": 0.0}, "volume_above_measured_percent": 4.7, "vCPU_hours": 0.079, "longest_run": "revPBE relaxation (18 atoms, 32 k-points, 7 steps): 24 s on 4 vCPUs (AMD EPYC)"}, {"method": "RPBE", "program": "dft", "values": {"magnetic order": "none", "spin moment of Nd": 0.0}, "volume_above_measured_percent": 5.6, "vCPU_hours": 0.068, "longest_run": "RPBE relaxation (18 atoms, 32 k-points, 7 steps): 23 s on 4 vCPUs (AMD EPYC)"}], "GGAs with dispersion forces": [{"method": "PBE+D3", "program": "dft", "values": {"magnetic order": "none", "spin moment of Nd": 0.0}, "volume_above_measured_percent": -0.1, "vCPU_hours": 0.064, "longest_run": "PBE+D3 relaxation (18 atoms, 32 k-points, 7 steps): 20 s on 4 vCPUs (AMD EPYC)"}, {"method": "revPBE+D3", "program": "dft", "values": {"magnetic order": "none", "spin moment of Nd": 0.0}, "volume_above_measured_percent": 0.1, "vCPU_hours": 0.066, "longest_run": "revPBE+D3 relaxation (18 atoms, 32 k-points, 7 steps): 18 s on 4 vCPUs (AMD EPYC)"}], "meta-GGAs": [{"method": "r²SCAN", "program": "dft", "values": {"magnetic order": "none", "spin moment of Nd": 0.0}, "volume_above_measured_percent": 0.0, "vCPU_hours": 0.062, "longest_run": "r²SCAN single point (18 atoms, 32 k-points, spin-polarised): 11 s on 4 vCPUs (AMD EPYC)"}, {"method": "r²SCAN+D3", "program": "dft", "values": {"magnetic order": "none", "spin moment of Nd": 0.0}, "volume_above_measured_percent": -1.1, "vCPU_hours": 0.076, "longest_run": "r²SCAN+D3 single point with band energies (18 atoms, 32 k-points, bands at 42 k-points): 15 s on 4 vCPUs (AMD EPYC)"}, {"method": "r²SCAN+D4", "program": "dft", "values": {"magnetic order": "none", "spin moment of Nd": 0.0}, "volume_above_measured_percent": -0.7, "vCPU_hours": 0.066, "longest_run": "r²SCAN+D4 single point with band energies (18 atoms, 32 k-points, bands at 42 k-points): 14 s on 4 vCPUs (AMD EPYC)"}, {"method": "r²SCAN+rVV10", "program": "dft", "values": {"magnetic order": "none", "spin moment of Nd": 0.0}, "volume_above_measured_percent": -1.2, "vCPU_hours": 0.077, "longest_run": "r²SCAN+rVV10 single point (18 atoms, 32 k-points, spin-polarised): 9 s on 4 vCPUs (AMD EPYC)"}], "hybrid functionals": [{"method": "B3LYP", "program": "dft", "values": {"magnetic order": "none", "spin moment of Nd": 0.0}, "volume_above_measured_percent": 3.4, "vCPU_hours": 0.75, "longest_run": "B3LYP relaxation (18 atoms, 16 k-points, 5 steps): 88 s on 16 vCPUs (AMD EPYC)"}, {"method": "HSE06", "program": "dft", "values": {"magnetic order": "none", "spin moment of Nd": 0.0}, "volume_above_measured_percent": -0.3, "vCPU_hours": 0.64, "longest_run": "HSE06 relaxation (18 atoms, 16 k-points, 4 steps): 92 s on 16 vCPUs (AMD EPYC)"}, {"method": "HSE06+D3", "program": "dft", "values": {"magnetic order": "none", "spin moment of Nd": 0.0}, "volume_above_measured_percent": -3.4, "vCPU_hours": 0.72, "longest_run": "HSE06+D3 relaxation (18 atoms, 16 k-points, 6 steps): 1.8 min on 16 vCPUs (AMD EPYC)"}, {"method": "HSEsol", "program": "dft", "values": {"magnetic order": "none", "spin moment of Nd": 0.0}, "volume_above_measured_percent": -3.1, "vCPU_hours": 0.95, "longest_run": "HSEsol relaxation (18 atoms, 16 k-points, 6 steps): 2.7 min on 16 vCPUs (AMD EPYC)"}, {"method": "PBE0", "program": "dft", "values": {"magnetic order": "none", "spin moment of Nd": 0.0}, "volume_above_measured_percent": -0.3, "vCPU_hours": 0.88, "longest_run": "PBE0 relaxation (18 atoms, 16 k-points, 4 steps): 2.0 min on 16 vCPUs (Intel Xeon)"}, {"method": "r²SCAN0", "program": "dft", "values": {"magnetic order": "none", "spin moment of Nd": 0.0}, "volume_above_measured_percent": -1.2, "vCPU_hours": 0.94, "longest_run": "r²SCAN0 relaxation (18 atoms, 16 k-points, 6 steps): 2.5 min on 16 vCPUs (AMD EPYC)"}, {"method": "r²SCANh", "program": "dft", "values": {"magnetic order": "none", "spin moment of Nd": 0.0}, "volume_above_measured_percent": -0.5, "vCPU_hours": 0.88, "longest_run": "r²SCANh relaxation (18 atoms, 16 k-points, 5 steps): 1.9 min on 16 vCPUs (AMD EPYC)"}]}}